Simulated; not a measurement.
{"formula": "Ni3P", "space_group": "I-4", "property": "cell", "units": {"volume": "Å³ per atom", "a": "Å", "c": "Å"}, "notes": ["The measured volume is a single paper's, mostly at room temperature, and other papers' can differ from it by 1 or 2%.", "A calculated cell leaves out zero-point and thermal expansion, unless its method names them.", "The starting structure is a measured one from the Crystallography Open Database, with 16 atoms in the primitive cell.", "The ground states with a U are in PBE+U (U = 6.2 eV on Ni).", "Each ground state has the lowest of a few collinear magnetic orders, which needn't be the real crystal's.", "A method without structure_from relaxed the crystal itself. Its time sums all of its runs on this crystal, with any search of magnetic orders. A method with structure_from starts from that ground state, whose runs its time leaves out, and so does one with relaxed_again_from, which then relaxes the crystal by its own method. Runs on elements and free atoms, which many crystals share, are mostly left out too. Machines differ, so like runs' times can differ severalfold. K-points are counted before symmetry."], "measured": [{"quantity": "volume", "value": 10.98, "conditions": "at an unlisted temperature", "source": "Skála and Drábek, Mineralogical Magazine, 2003; COD 9011823"}, {"quantity": "a", "value": 8.95, "conditions": "at an unlisted temperature", "source": "Skála and Drábek, Mineralogical Magazine, 2003; COD 9011823"}, {"quantity": "c", "value": 4.385, "conditions": "at an unlisted temperature", "source": "Skála and Drábek, Mineralogical Magazine, 2003; COD 9011823"}], "calculated": {"learned potentials": [{"method": "MACE-MPA-0 (a learned potential that was trained on PBE), at its own relaxed structure and not DFT's", "program": "UPET 0.3.1; MACE 0.3.16; ASE 3.30", "calculation": "a look by learned potentials", "values": {"volume": 10.97}, "minus_measured": {"volume": -0.01}, "vCPU_hours": 0.41, "longest_run": "The learned potentials MACE-MPA-0, PET-MAD, PET-OMat and PET-OMATPES, relaxation in each (42 atoms): 49 s on 4 vCPUs (AMD EPYC)", "time_is_shared_with": ["PET-OMATPES", "PET-OMat"]}, {"method": "PET-OMat (a learned potential that was trained on PBE), at its own relaxed structure and not DFT's", "program": "UPET 0.3.1; MACE 0.3.16; ASE 3.30", "calculation": "a look by learned potentials", "values": {"volume": 10.89}, "minus_measured": {"volume": -0.09}, "vCPU_hours": 0.41, "longest_run": "The learned potentials MACE-MPA-0, PET-MAD, PET-OMat and PET-OMATPES, relaxation in each (42 atoms): 49 s on 4 vCPUs (AMD EPYC)", "time_is_shared_with": ["PET-OMATPES", "MACE-MPA-0"]}, {"method": "PET-OMATPES (a learned potential that was trained on r²SCAN), at its own relaxed structure and not DFT's", "program": "UPET 0.3.1; MACE 0.3.16; ASE 3.30", "calculation": "a look by learned potentials", "values": {"volume": 10.62}, "minus_measured": {"volume": -0.36}, "vCPU_hours": 0.41, "longest_run": "The learned potentials MACE-MPA-0, PET-MAD, PET-OMat and PET-OMATPES, relaxation in each (42 atoms): 49 s on 4 vCPUs (AMD EPYC)", "time_is_shared_with": ["PET-OMat", "MACE-MPA-0"]}], "the local density approximation": [{"method": "LDA", "program": "our DFT code", "values": {"volume": 10.24, "a": 8.756, "c": 4.276}, "minus_measured": {"volume": -0.74, "a": -0.194, "c": -0.109}, "volume_above_measured_percent": -6.7, "magnetic_order": "none", "vCPU_hours": 3.6, "longest_run": "Our DFT code, LDA single point (16 atoms, 192 k-points, spin-polarised, light settings): 3.9 min on 4 vCPUs (Intel Xeon)"}], "GGAs": [{"method": "AM05", "program": "VASP 6.6.1", "values": {"volume": 10.51, "a": 8.823, "c": 4.318}, "minus_measured": {"volume": -0.47, "a": -0.127, "c": -0.067}, "volume_above_measured_percent": -4.3, "magnetic_order": "none"}, {"method": "BLYP", "program": "our DFT code", "values": {"volume": 11.61, "a": 9.135, "c": 4.454}, "minus_measured": {"volume": 0.63, "a": 0.185, "c": 0.069}, "volume_above_measured_percent": 5.8, "magnetic_order": "none", "vCPU_hours": 3.7, "longest_run": "Our DFT code, BLYP single point (16 atoms, 160 k-points, spin-polarised, light settings): 5.5 min on 4 vCPUs (Intel Xeon)"}, {"method": "PBE", "program": "VASP 6.6.1", "values": {"volume": 11.0, "a": 8.961, "c": 4.384}, "minus_measured": {"volume": 0.02, "a": 0.011, "c": -0.001}, "volume_above_measured_percent": 0.2, "magnetic_order": "none"}, {"method": "PBE", "program": "our DFT code", "values": {"volume": 10.98, "a": 8.957, "c": 4.382}, "minus_measured": {"volume": 0.0, "a": 0.007, "c": -0.003}, "volume_above_measured_percent": 0.1, "magnetic_order": "none", "vCPU_hours": 3.2, "longest_run": "Our DFT code, PBE single point (16 atoms, 180 k-points, spin-polarised, light settings): 3.3 min on 4 vCPUs (Intel Xeon)"}, {"method": "PBEsol", "program": "our DFT code", "values": {"volume": 10.54, "a": 8.836, "c": 4.321}, "minus_measured": {"volume": -0.44, "a": -0.114, "c": -0.064}, "volume_above_measured_percent": -4.0, "magnetic_order": "none", "vCPU_hours": 4.0, "longest_run": "Our DFT code, PBEsol single point (16 atoms, 180 k-points, spin-polarised, light settings): 5.7 min on 4 vCPUs (Intel Xeon)"}, {"method": "PBEsol", "program": "VASP 6.6.1", "values": {"volume": 10.56, "a": 8.844, "c": 4.319}, "minus_measured": {"volume": -0.42, "a": -0.106, "c": -0.066}, "volume_above_measured_percent": -3.8, "magnetic_order": "none"}, {"method": "revPBE", "program": "our DFT code", "values": {"volume": 11.18, "a": 9.007, "c": 4.409}, "minus_measured": {"volume": 0.2, "a": 0.057, "c": 0.024}, "volume_above_measured_percent": 1.8, "magnetic_order": "none", "vCPU_hours": 3.9, "longest_run": "Our DFT code, revPBE single point (16 atoms, 180 k-points, spin-polarised, light settings): 2.9 min on 4 vCPUs (Intel Xeon)"}, {"method": "RPBE", "program": "our DFT code", "values": {"volume": 11.25, "a": 9.026, "c": 4.42}, "minus_measured": {"volume": 0.27, "a": 0.076, "c": 0.035}, "volume_above_measured_percent": 2.5, "magnetic_order": "none", "vCPU_hours": 4.3, "longest_run": "Our DFT code, RPBE single point (32 atoms, 96 k-points, spin-polarised, light settings): 4.3 min on 16 vCPUs (Intel Xeon)"}, {"method": "PBEsol, at 300 K with vibrations, on the crystal relaxed again in that", "program": "Our DFT code; the learned potential PET-OMAD; the learned potential PET-MAD; the learned potential PET-OMat", "relaxed_again_from": "r²SCAN", "calculation": "quasi-harmonic phonons", "notes": ["Learned potentials only chose its wavevectors and screened its stability."], "values": {"volume": 10.67}, "details": {"volume": "and 10.54 without them"}, "minus_measured": {"volume": -0.31}, "vCPU_hours": 6.6, "longest_run": "Our DFT code, PBEsol single point (16 atoms, 648 k-points): 97 s on 4 vCPUs (Intel Xeon)"}], "GGAs with dispersion forces": [{"method": "BEEF-vdW", "program": "VASP 6.6.1", "values": {"volume": 11.14, "a": 8.999, "c": 4.403}, "minus_measured": {"volume": 0.16, "a": 0.049, "c": 0.018}, "volume_above_measured_percent": 1.5, "magnetic_order": "none"}, {"method": "optB86b-vdW", "program": "VASP 6.6.1", "values": {"volume": 10.8, "a": 8.914, "c": 4.351}, "minus_measured": {"volume": -0.18, "a": -0.036, "c": -0.034}, "volume_above_measured_percent": -1.6, "magnetic_order": "none"}, {"method": "optB88-vdW", "program": "VASP 6.6.1", "values": {"volume": 11.04, "a": 8.984, "c": 4.378}, "minus_measured": {"volume": 0.06, "a": 0.034, "c": -0.007}, "volume_above_measured_percent": 0.6, "magnetic_order": "none"}, {"method": "PBE+D3", "program": "our DFT code", "values": {"volume": 10.6, "a": 8.851, "c": 4.332}, "minus_measured": {"volume": -0.38, "a": -0.099, "c": -0.053}, "volume_above_measured_percent": -3.4, "magnetic_order": "none", "vCPU_hours": 3.5, "longest_run": "Our DFT code, PBE+D3 single point (16 atoms, 180 k-points, spin-polarised, light settings): 6.0 min on 4 vCPUs (Intel Xeon)"}, {"method": "rev-vdW-DF2", "program": "VASP 6.6.1", "values": {"volume": 10.84, "a": 8.925, "c": 4.355}, "minus_measured": {"volume": -0.14, "a": -0.025, "c": -0.03}, "volume_above_measured_percent": -1.2, "magnetic_order": "none"}, {"method": "revPBE+D3", "program": "our DFT code", "values": {"volume": 10.41, "a": 8.794, "c": 4.307}, "minus_measured": {"volume": -0.57, "a": -0.156, "c": -0.078}, "volume_above_measured_percent": -5.2, "magnetic_order": "none", "vCPU_hours": 4.3, "longest_run": "Our DFT code, revPBE+D3 single point (16 atoms, 180 k-points, spin-polarised, light settings): 5.2 min on 4 vCPUs (Intel Xeon)"}, {"method": "rVV10", "program": "VASP 6.6.1", "values": {"volume": 11.19, "a": 9.015, "c": 4.406}, "minus_measured": {"volume": 0.21, "a": 0.065, "c": 0.021}, "volume_above_measured_percent": 1.9, "magnetic_order": "none"}, {"method": "vdW-DF-cx", "program": "VASP 6.6.1", "values": {"volume": 10.66, "a": 8.871, "c": 4.337}, "minus_measured": {"volume": -0.32, "a": -0.079, "c": -0.048}, "volume_above_measured_percent": -2.9, "magnetic_order": "none"}, {"method": "vdW-DF2", "program": "VASP 6.6.1", "values": {"volume": 11.97, "a": 9.225, "c": 4.501}, "minus_measured": {"volume": 0.99, "a": 0.275, "c": 0.116}, "volume_above_measured_percent": 9.0, "magnetic_order": "none"}, {"method": "vdW-DF3-opt2", "program": "VASP 6.6.1", "values": {"volume": 10.81, "a": 8.912, "c": 4.354}, "minus_measured": {"volume": -0.17, "a": -0.038, "c": -0.031}, "volume_above_measured_percent": -1.5, "magnetic_order": "none"}], "meta-GGAs": [{"method": "LAK", "program": "VASP 6.6.1", "values": {"volume": 11.05, "a": 8.977, "c": 4.387}, "minus_measured": {"volume": 0.07, "a": 0.027, "c": 0.002}, "volume_above_measured_percent": 0.6, "magnetic_order": "none"}, {"method": "MS2", "program": "VASP 6.6.1", "values": {"volume": 10.54, "a": 8.85, "c": 4.308}, "minus_measured": {"volume": -0.44, "a": -0.1, "c": -0.077}, "volume_above_measured_percent": -4.0, "magnetic_order": "none"}, {"method": "OFR2", "program": "VASP 6.6.1", "values": {"volume": 10.62, "a": 8.861, "c": 4.326}, "minus_measured": {"volume": -0.36, "a": -0.089, "c": -0.059}, "volume_above_measured_percent": -3.3, "magnetic_order": "none"}, {"method": "revTPSS", "program": "VASP 6.6.1", "values": {"volume": 10.48, "a": 8.816, "c": 4.314}, "minus_measured": {"volume": -0.5, "a": -0.134, "c": -0.071}, "volume_above_measured_percent": -4.6, "magnetic_order": "none"}, {"method": "r²SCAN", "program": "our DFT code", "values": {"volume": 10.63, "a": 8.867, "c": 4.328}, "minus_measured": {"volume": -0.35, "a": -0.083, "c": -0.057}, "volume_above_measured_percent": -3.1, "magnetic_order": "none", "vCPU_hours": 2.9, "H100_GPU_hours": 0.022, "longest_run": "Our DFT code, r²SCAN single point (16 atoms, 180 k-points, spin-polarised, light settings): 4.5 min on 4 vCPUs (Intel Xeon)"}, {"method": "r²SCAN", "program": "VASP 6.6.1", "values": {"volume": 10.62, "a": 8.871, "c": 4.321}, "minus_measured": {"volume": -0.36, "a": -0.079, "c": -0.064}, "volume_above_measured_percent": -3.2, "magnetic_order": "none"}, {"method": "r²SCAN", "program": "ABINIT 10.8.3", "values": {"volume": 10.7, "a": 8.882, "c": 4.34}, "minus_measured": {"volume": -0.28, "a": -0.068, "c": -0.045}, "volume_above_measured_percent": -2.5, "magnetic_order": "none"}, {"method": "r²SCAN+D3", "program": "our DFT code", "values": {"volume": 10.46, "a": 8.818, "c": 4.306}, "minus_measured": {"volume": -0.52, "a": -0.132, "c": -0.079}, "volume_above_measured_percent": -4.7, "magnetic_order": "none", "vCPU_hours": 7.0, "longest_run": "Our DFT code, r²SCAN+D3 single point (16 atoms, 180 k-points, spin-polarised, light settings): 7.4 min on 4 vCPUs (Intel Xeon)"}, {"method": "r²SCAN+D4", "program": "our DFT code", "values": {"volume": 10.53, "a": 8.838, "c": 4.315}, "minus_measured": {"volume": -0.45, "a": -0.112, "c": -0.07}, "volume_above_measured_percent": -4.0, "magnetic_order": "none", "vCPU_hours": 5.8, "longest_run": "Our DFT code, r²SCAN+D4 single point (16 atoms, 180 k-points, spin-polarised, light settings): 9.9 min on 4 vCPUs (Intel Xeon)"}, {"method": "r²SCAN+rVV10", "program": "our DFT code", "values": {"volume": 10.54, "a": 8.84, "c": 4.316}, "minus_measured": {"volume": -0.44, "a": -0.11, "c": -0.069}, "volume_above_measured_percent": -4.0, "magnetic_order": "none", "vCPU_hours": 7.4, "longest_run": "Our DFT code, r²SCAN+rVV10 single point (32 atoms, 96 k-points, spin-polarised, light settings): 6.9 min on 16 vCPUs (Intel Xeon)"}, {"method": "r²SCAN-L", "program": "VASP 6.6.1", "values": {"volume": 10.91, "a": 8.939, "c": 4.368}, "minus_measured": {"volume": -0.07, "a": -0.011, "c": -0.017}, "volume_above_measured_percent": -0.6, "magnetic_order": "none"}, {"method": "r²SCAN, at 300 K with vibrations", "program": "Our DFT code; the learned potential PET-OMAD; the learned potential PET-MAD; the learned potential PET-OMat", "structure_from": "r²SCAN", "calculation": "quasi-harmonic phonons", "notes": ["Learned potentials only chose its wavevectors and screened its stability."], "values": {"volume": 10.77}, "details": {"volume": "and 10.63 without them"}, "minus_measured": {"volume": -0.21}, "vCPU_hours": 21, "longest_run": "Our DFT code, r²SCAN single point (32 atoms, 80 k-points): 4.2 min on 16 vCPUs (Intel Xeon)"}], "functionals with a Hubbard U": [{"method": "PBE+U", "program": "our DFT code", "values": {"volume": 11.53, "a": 9.081, "c": 4.472}, "minus_measured": {"volume": 0.55, "a": 0.131, "c": 0.087}, "volume_above_measured_percent": 5.0, "magnetic_order": "antiferromagnetic, undecided", "vCPU_hours": 73, "longest_run": "Our DFT code, PBE+U single point (32 atoms, 96 k-points, spin-polarised, light settings): 36 min on 32 vCPUs (AMD EPYC)"}], "hybrid functionals": [{"method": "B3LYP", "program": "our DFT code", "values": {"volume": 11.08, "a": 8.994, "c": 4.382}, "minus_measured": {"volume": 0.1, "a": 0.044, "c": -0.003}, "volume_above_measured_percent": 0.9, "magnetic_order": "none", "vCPU_hours": 10, "H100_GPU_hours": 0.0015, "longest_run": "Our DFT code, B3LYP relaxation (16 atoms, 81 k-points, 5 steps): 9.0 min on 16 vCPUs (Intel Xeon)"}, {"method": "HSE06", "program": "our DFT code", "values": {"volume": 10.8, "a": 8.975, "c": 4.292}, "minus_measured": {"volume": -0.18, "a": 0.025, "c": -0.093}, "volume_above_measured_percent": -1.6, "magnetic_order": "ferromagnetic", "vCPU_hours": 37, "H100_GPU_hours": 0.022, "longest_run": "Our DFT code, HSE06 single point (16 atoms, 81 k-points, spin-polarised): 23 min on 32 vCPUs (Intel Xeon)"}, {"method": "HSE06+D3", "program": "our DFT code", "values": {"volume": 10.34, "a": 8.841, "c": 4.232}, "minus_measured": {"volume": -0.64, "a": -0.109, "c": -0.153}, "volume_above_measured_percent": -5.8, "magnetic_order": "ferromagnetic", "vCPU_hours": 40, "longest_run": "Our DFT code, HSE06+D3 relaxation (16 atoms, 81 k-points, spin-polarised, 6 steps): 24 min on 32 vCPUs (Intel Xeon)"}, {"method": "HSEsol", "program": "our DFT code", "values": {"volume": 10.47, "a": 8.886, "c": 4.243}, "minus_measured": {"volume": -0.51, "a": -0.064, "c": -0.142}, "volume_above_measured_percent": -4.6, "magnetic_order": "ferromagnetic", "vCPU_hours": 69, "H100_GPU_hours": 0.0015, "longest_run": "Our DFT code, HSEsol relaxation (16 atoms, 81 k-points, spin-polarised, 6 steps): 58 min on 32 vCPUs (Intel Xeon)"}, {"method": "PBE0", "program": "our DFT code", "values": {"volume": 10.53, "a": 8.837, "c": 4.315}, "minus_measured": {"volume": -0.45, "a": -0.113, "c": -0.07}, "volume_above_measured_percent": -4.1, "magnetic_order": "none", "vCPU_hours": 13, "H100_GPU_hours": 0.0015, "longest_run": "Our DFT code, PBE0 relaxation (16 atoms, 81 k-points, 6 steps): 16 min on 16 vCPUs (Intel Xeon)"}, {"method": "r²SCAN0", "program": "our DFT code", "values": {"volume": 10.62, "a": 8.912, "c": 4.279}, "minus_measured": {"volume": -0.36, "a": -0.038, "c": -0.106}, "volume_above_measured_percent": -3.2, "magnetic_order": "ferromagnetic", "vCPU_hours": 78, "H100_GPU_hours": 0.0015, "longest_run": "Our DFT code, r²SCAN0 relaxation (16 atoms, 81 k-points, spin-polarised, 6 steps): 86 min on 32 vCPUs (Intel Xeon)"}, {"method": "r²SCANh", "program": "our DFT code", "values": {"volume": 10.49, "a": 8.822, "c": 4.314}, "minus_measured": {"volume": -0.49, "a": -0.128, "c": -0.071}, "volume_above_measured_percent": -4.4, "magnetic_order": "none", "vCPU_hours": 13, "H100_GPU_hours": 0.0015, "longest_run": "Our DFT code, r²SCANh single point (16 atoms, 81 k-points, spin-polarised): 9.4 min on 32 vCPUs (AMD EPYC)"}]}, "without_a_value": [{"methods": ["SCAN in VASP"], "why": "Our set-up doesn't run it."}, {"methods": ["AFQMC on the volume, on r²SCAN in our DFT code"], "why": "Our set-up doesn't run it: As it's set up here, AFQMC walks closed shells at one k-point, so it takes only an insulator without moments, and this crystal isn't one."}]}